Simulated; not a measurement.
{"formula": "PdTe2", "space_group": "P-3m1", "property": "cell", "units": {"volume": "Å³ per atom", "a": "Å", "c": "Å"}, "notes": ["The measured volume is a single paper's, mostly at room temperature, and other papers' can differ from it by 1 or 2%.", "A calculated cell leaves out zero-point and thermal expansion, unless its method names them.", "The starting structure is a measured one from the Crystallography Open Database, with 3 atoms in the primitive cell.", "A method without structure_from relaxed the crystal itself. Its time sums all of its runs on this crystal, with any search of magnetic orders. A method with structure_from starts from that ground state, whose runs its time leaves out, and so does one with relaxed_again_from, which then relaxes the crystal by its own method. Runs on elements and free atoms, which many crystals share, are mostly left out too. Machines differ, so like runs' times can differ severalfold. K-points are counted before symmetry."], "measured": [{"quantity": "volume", "value": 23.9, "conditions": "at 113 K", "source": "Pell et al., Acta Crystallographica C, 1996; COD 2004955"}, {"quantity": "a", "value": 4.024, "conditions": "at 113 K", "source": "Pell et al., Acta Crystallographica C, 1996; COD 2004955"}, {"quantity": "c", "value": 5.113, "conditions": "at 113 K", "source": "Pell et al., Acta Crystallographica C, 1996; COD 2004955"}], "calculated": {"the local density approximation": [{"method": "LDA", "program": "our DFT code", "values": {"volume": 23.38, "a": 4.01, "c": 5.037}, "minus_measured": {"volume": -0.52, "a": -0.014, "c": -0.076}, "volume_above_measured_percent": -2.2, "vCPU_hours": 0.084, "longest_run": "Our DFT code, LDA single point (3 atoms, 525 k-points, spin-polarised, light settings): 10 s on 4 vCPUs (Intel Xeon)"}], "GGAs": [{"method": "AM05", "program": "VASP 6.6.1", "values": {"volume": 23.9, "a": 4.043, "c": 5.064}, "minus_measured": {"volume": 0.0, "a": 0.019, "c": -0.049}, "volume_above_measured_percent": 0.0}, {"method": "BLYP", "program": "our DFT code", "values": {"volume": 28.35, "a": 4.18, "c": 5.621}, "minus_measured": {"volume": 4.45, "a": 0.156, "c": 0.508}, "volume_above_measured_percent": 18.6, "vCPU_hours": 0.18, "longest_run": "Our DFT code, BLYP single point with band energies (3 atoms, 700 k-points, bands at 304 k-points): 21 s on 4 vCPUs (Intel Xeon)"}, {"method": "PBE", "program": "VASP 6.6.1", "values": {"volume": 25.27, "a": 4.101, "c": 5.205}, "minus_measured": {"volume": 1.37, "a": 0.077, "c": 0.092}, "volume_above_measured_percent": 5.7}, {"method": "PBE", "program": "our DFT code", "values": {"volume": 25.3, "a": 4.103, "c": 5.207}, "minus_measured": {"volume": 1.4, "a": 0.079, "c": 0.094}, "volume_above_measured_percent": 5.9, "vCPU_hours": 0.18, "longest_run": "Our DFT code, PBE single point (6 atoms, 288 k-points, spin-polarised, light settings): 22 s on 4 vCPUs (Intel Xeon)"}, {"method": "PBEsol", "program": "our DFT code", "values": {"volume": 23.89, "a": 4.04, "c": 5.069}, "minus_measured": {"volume": -0.01, "a": 0.016, "c": -0.044}, "volume_above_measured_percent": 0.0, "vCPU_hours": 0.078, "longest_run": "Our DFT code, PBEsol relaxation (3 atoms, 486 k-points, 7 steps): 17 s on 4 vCPUs (Intel Xeon)"}, {"method": "PBEsol", "program": "VASP 6.6.1", "values": {"volume": 23.87, "a": 4.043, "c": 5.058}, "minus_measured": {"volume": -0.03, "a": 0.019, "c": -0.055}, "volume_above_measured_percent": -0.1}, {"method": "revPBE", "program": "our DFT code", "values": {"volume": 25.95, "a": 4.127, "c": 5.277}, "minus_measured": {"volume": 2.05, "a": 0.103, "c": 0.164}, "volume_above_measured_percent": 8.6, "vCPU_hours": 0.2, "longest_run": "Our DFT code, revPBE single point (6 atoms, 288 k-points, spin-polarised, light settings): 29 s on 4 vCPUs (Intel Xeon)"}, {"method": "RPBE", "program": "our DFT code", "values": {"volume": 26.25, "a": 4.137, "c": 5.313}, "minus_measured": {"volume": 2.35, "a": 0.113, "c": 0.2}, "volume_above_measured_percent": 9.8, "vCPU_hours": 0.13, "longest_run": "Our DFT code, RPBE single point with band energies (3 atoms, 800 k-points, bands at 330 k-points): 17 s on 4 vCPUs (Intel Xeon)"}], "GGAs with dispersion forces": [{"method": "BEEF-vdW", "program": "VASP 6.6.1", "values": {"volume": 26.17, "a": 4.138, "c": 5.295}, "minus_measured": {"volume": 2.27, "a": 0.114, "c": 0.182}, "volume_above_measured_percent": 9.5}, {"method": "optB86b-vdW", "program": "VASP 6.6.1", "values": {"volume": 24.65, "a": 4.073, "c": 5.148}, "minus_measured": {"volume": 0.75, "a": 0.049, "c": 0.035}, "volume_above_measured_percent": 3.1}, {"method": "optB88-vdW", "program": "VASP 6.6.1", "values": {"volume": 25.39, "a": 4.099, "c": 5.237}, "minus_measured": {"volume": 1.49, "a": 0.075, "c": 0.124}, "volume_above_measured_percent": 6.3}, {"method": "PBE+D3", "program": "our DFT code", "values": {"volume": 23.85, "a": 4.05, "c": 5.037}, "minus_measured": {"volume": -0.05, "a": 0.026, "c": -0.076}, "volume_above_measured_percent": -0.2, "vCPU_hours": 0.12, "longest_run": "Our DFT code, PBE+D3 relaxation (3 atoms, 486 k-points, 7 steps): 19 s on 4 vCPUs (Intel Xeon)"}, {"method": "rev-vdW-DF2", "program": "VASP 6.6.1", "values": {"volume": 24.72, "a": 4.076, "c": 5.156}, "minus_measured": {"volume": 0.82, "a": 0.052, "c": 0.043}, "volume_above_measured_percent": 3.4}, {"method": "revPBE+D3", "program": "our DFT code", "values": {"volume": 23.21, "a": 4.023, "c": 4.969}, "minus_measured": {"volume": -0.69, "a": -0.001, "c": -0.144}, "volume_above_measured_percent": -2.9, "vCPU_hours": 0.08, "longest_run": "Our DFT code, revPBE+D3 single point (3 atoms, 525 k-points, spin-polarised, light settings): 10 s on 4 vCPUs (Intel Xeon)"}, {"method": "rVV10", "program": "VASP 6.6.1", "values": {"volume": 26.25, "a": 4.142, "c": 5.302}, "minus_measured": {"volume": 2.35, "a": 0.118, "c": 0.189}, "volume_above_measured_percent": 9.8}, {"method": "vdW-DF-cx", "program": "VASP 6.6.1", "values": {"volume": 24.14, "a": 4.053, "c": 5.091}, "minus_measured": {"volume": 0.24, "a": 0.029, "c": -0.022}, "volume_above_measured_percent": 1.0}, {"method": "vdW-DF2", "program": "VASP 6.6.1", "values": {"volume": 28.97, "a": 4.231, "c": 5.606}, "minus_measured": {"volume": 5.07, "a": 0.207, "c": 0.493}, "volume_above_measured_percent": 21.2}, {"method": "vdW-DF3-opt2", "program": "VASP 6.6.1", "values": {"volume": 24.6, "a": 4.07, "c": 5.143}, "minus_measured": {"volume": 0.7, "a": 0.046, "c": 0.03}, "volume_above_measured_percent": 2.9}], "meta-GGAs": [{"method": "LAK", "program": "VASP 6.6.1", "values": {"volume": 27.55, "a": 4.168, "c": 5.493}, "minus_measured": {"volume": 3.65, "a": 0.144, "c": 0.38}, "volume_above_measured_percent": 15.3}, {"method": "MS2", "program": "VASP 6.6.1", "values": {"volume": 23.74, "a": 4.038, "c": 5.045}, "minus_measured": {"volume": -0.16, "a": 0.014, "c": -0.068}, "volume_above_measured_percent": -0.7}, {"method": "OFR2", "program": "VASP 6.6.1", "values": {"volume": 24.17, "a": 4.038, "c": 5.135}, "minus_measured": {"volume": 0.27, "a": 0.014, "c": 0.022}, "volume_above_measured_percent": 1.1}, {"method": "revTPSS", "program": "VASP 6.6.1", "values": {"volume": 24.29, "a": 4.048, "c": 5.134}, "minus_measured": {"volume": 0.39, "a": 0.024, "c": 0.021}, "volume_above_measured_percent": 1.6}, {"method": "r²SCAN", "program": "our DFT code", "values": {"volume": 25.05, "a": 4.07, "c": 5.238}, "minus_measured": {"volume": 1.15, "a": 0.046, "c": 0.125}, "volume_above_measured_percent": 4.8, "vCPU_hours": 0.29, "longest_run": "Our DFT code, r²SCAN relaxation (3 atoms, 3,328 k-points, 4 steps): 27 s on 16 vCPUs (Intel Xeon)"}, {"method": "r²SCAN", "program": "VASP 6.6.1", "values": {"volume": 25.03, "a": 4.068, "c": 5.239}, "minus_measured": {"volume": 1.13, "a": 0.044, "c": 0.126}, "volume_above_measured_percent": 4.7}, {"method": "r²SCAN", "program": "ABINIT 10.8.3", "values": {"volume": 25.06, "a": 4.086, "c": 5.202}, "minus_measured": {"volume": 1.16, "a": 0.062, "c": 0.089}, "volume_above_measured_percent": 4.9}, {"method": "r²SCAN+D3", "program": "our DFT code", "values": {"volume": 24.31, "a": 4.047, "c": 5.143}, "minus_measured": {"volume": 0.41, "a": 0.023, "c": 0.03}, "volume_above_measured_percent": 1.7, "vCPU_hours": 0.15, "longest_run": "Our DFT code, r²SCAN+D3 relaxation (3 atoms, 3,757 k-points, 5 steps): 15 s on 16 vCPUs (Intel Xeon)"}, {"method": "r²SCAN+D4", "program": "our DFT code", "values": {"volume": 24.57, "a": 4.056, "c": 5.174}, "minus_measured": {"volume": 0.67, "a": 0.032, "c": 0.061}, "volume_above_measured_percent": 2.8, "vCPU_hours": 0.17, "longest_run": "Our DFT code, r²SCAN+D4 relaxation (3 atoms, 486 k-points, 5 steps): 18 s on 4 vCPUs (Intel Xeon)"}, {"method": "r²SCAN+rVV10", "program": "our DFT code", "values": {"volume": 24.46, "a": 4.052, "c": 5.161}, "minus_measured": {"volume": 0.56, "a": 0.028, "c": 0.048}, "volume_above_measured_percent": 2.3, "vCPU_hours": 0.23, "longest_run": "Our DFT code, r²SCAN+rVV10 relaxation (3 atoms, 3,328 k-points, 5 steps): 14 s on 16 vCPUs (AMD EPYC)"}, {"method": "r²SCAN-L", "program": "VASP 6.6.1", "values": {"volume": 25.59, "a": 4.081, "c": 5.321}, "minus_measured": {"volume": 1.69, "a": 0.057, "c": 0.208}, "volume_above_measured_percent": 7.1}, {"method": "SCAN", "program": "VASP 6.6.1", "values": {"volume": 23.9, "a": 4.047, "c": 5.055}, "minus_measured": {"volume": 0.0, "a": 0.023, "c": -0.058}, "volume_above_measured_percent": 0.0}], "hybrid functionals": [{"method": "B3LYP", "program": "our DFT code", "values": {"volume": 27.93, "a": 4.103, "c": 5.747}, "minus_measured": {"volume": 4.03, "a": 0.079, "c": 0.634}, "volume_above_measured_percent": 16.9, "vCPU_hours": 2.6, "longest_run": "Our DFT code, B3LYP relaxation (3 atoms, 288 k-points, 10 steps): 2.9 min on 16 vCPUs (AMD EPYC)"}, {"method": "HSE06", "program": "our DFT code", "values": {"volume": 24.39, "a": 4.065, "c": 5.114}, "minus_measured": {"volume": 0.49, "a": 0.041, "c": 0.001}, "volume_above_measured_percent": 2.1, "vCPU_hours": 1.8, "longest_run": "Our DFT code, HSE06 relaxation (3 atoms, 288 k-points, 9 steps): 1.9 min on 16 vCPUs (AMD EPYC)"}, {"method": "HSE06", "program": "VASP 6.6.1", "values": {"volume": 24.85, "a": 4.081, "c": 5.17}, "minus_measured": {"volume": 0.95, "a": 0.057, "c": 0.057}, "volume_above_measured_percent": 4.0}, {"method": "HSE06+D3", "program": "our DFT code", "values": {"volume": 22.71, "a": 4.001, "c": 4.916}, "minus_measured": {"volume": -1.19, "a": -0.023, "c": -0.197}, "volume_above_measured_percent": -5.0, "vCPU_hours": 2.2, "longest_run": "Our DFT code, HSE06+D3 relaxation (3 atoms, 384 k-points, 6 steps): 4.2 min on 16 vCPUs (Intel Xeon)"}, {"method": "HSEsol", "program": "our DFT code", "values": {"volume": 23.52, "a": 4.028, "c": 5.022}, "minus_measured": {"volume": -0.38, "a": 0.004, "c": -0.091}, "volume_above_measured_percent": -1.6, "vCPU_hours": 2.9, "longest_run": "Our DFT code, HSEsol relaxation (3 atoms, 288 k-points, 8 steps): 6.6 min on 16 vCPUs (Intel Xeon)"}, {"method": "PBE0", "program": "our DFT code", "values": {"volume": 24.68, "a": 4.05, "c": 5.212}, "minus_measured": {"volume": 0.78, "a": 0.026, "c": 0.099}, "volume_above_measured_percent": 3.3, "vCPU_hours": 2.1, "longest_run": "Our DFT code, PBE0 relaxation (3 atoms, 288 k-points, 6 steps): 2.1 min on 16 vCPUs (AMD EPYC)"}, {"method": "r²SCAN0", "program": "our DFT code", "values": {"volume": 24.76, "a": 4.036, "c": 5.265}, "minus_measured": {"volume": 0.86, "a": 0.012, "c": 0.152}, "volume_above_measured_percent": 3.6, "vCPU_hours": 3.0, "longest_run": "Our DFT code, r²SCAN0 single point (3 atoms, 288 k-points, spin-polarised): 3.1 min on 16 vCPUs (AMD EPYC)"}, {"method": "r²SCANh", "program": "our DFT code", "values": {"volume": 24.96, "a": 4.055, "c": 5.257}, "minus_measured": {"volume": 1.06, "a": 0.031, "c": 0.144}, "volume_above_measured_percent": 4.4, "vCPU_hours": 2.2, "longest_run": "Our DFT code, r²SCANh relaxation (3 atoms, 288 k-points, 6 steps): 2.6 min on 16 vCPUs (AMD EPYC)"}]}}